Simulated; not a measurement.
{"formula": "GaAs", "space_group": "F-43m", "property": "thermal expansion", "units": {"linear thermal expansion": "10⁻⁶/K"}, "notes": ["The starting structure is a measured one from the Crystallography Open Database, with 2 atoms in the primitive cell.", "A method without structure_from relaxed the crystal itself. Its time sums all of its runs on this crystal, with any search of magnetic orders. A method with structure_from starts from that ground state, whose runs its time leaves out, and so does one with relaxed_again_from, which then relaxes the crystal by its own method. Runs on elements and free atoms, which many crystals share, are mostly left out too. Machines differ, so like runs' times can differ severalfold. K-points are counted before symmetry."], "notes_on_several_methods": [{"methods": "all", "note": "This first-order formula was chosen here over the full quasi-harmonic one because it matched measured expansions better, and this crystal may have been among those compared."}], "measured": [{"quantity": "linear thermal expansion", "value": 5.71, "conditions": "from room temperature to 130 °C, by thermomechanical analysis, on a substrate wafer", "source": "Lee Sanchez et al., Frontiers of Optoelectronics, 2023"}], "calculated": {"learned potentials": [{"method": "PET-MAD, quasi-harmonic to first order, on a structure that the potential relaxed and DFT didn't, at 300 K", "program": "the learned potential PET-MAD", "relaxed_again_from": "r²SCAN", "calculation": "quasi-harmonic phonons in a learned potential", "values": {"linear thermal expansion": 7.12}, "minus_measured": {"linear thermal expansion": 1.41}, "vCPU_hours": 0.042, "longest_run": "The learned potential PET-MAD, relaxation, and quasi-harmonic phonons in supercells (2-atom unit cell): 25 s on 4 vCPUs (AMD EPYC)"}, {"method": "PET-OMAD, quasi-harmonic to first order, on a structure that the potential relaxed and DFT didn't, at 300 K", "program": "the learned potential PET-OMAD", "relaxed_again_from": "r²SCAN", "calculation": "quasi-harmonic phonons in a learned potential", "values": {"linear thermal expansion": 6.15}, "minus_measured": {"linear thermal expansion": 0.44}, "vCPU_hours": 0.029, "longest_run": "The learned potential PET-OMAD, relaxation, and quasi-harmonic phonons in supercells (2-atom unit cell): 17 s on 4 vCPUs (AMD EPYC)"}, {"method": "PET-OMat, quasi-harmonic to first order, on a structure that the potential relaxed and DFT didn't, at 300 K", "program": "the learned potential PET-OMat", "relaxed_again_from": "r²SCAN", "calculation": "quasi-harmonic phonons in a learned potential", "values": {"linear thermal expansion": 6.42}, "minus_measured": {"linear thermal expansion": 0.71}, "vCPU_hours": 0.036, "longest_run": "The learned potential PET-OMat, relaxation, and quasi-harmonic phonons in supercells (2-atom unit cell): 23 s on 4 vCPUs (AMD EPYC)"}], "GGAs": [{"method": "PBEsol, quasi-harmonic to first order, at 300 K, on the crystal relaxed again in that", "program": "The DFT code; the learned potential PET-OMAD; the learned potential PET-MAD; the learned potential PET-OMat", "relaxed_again_from": "r²SCAN", "calculation": "quasi-harmonic phonons", "notes": ["Learned potentials only chose its wavevectors and screened its stability."], "values": {"linear thermal expansion": 6.27}, "minus_measured": {"linear thermal expansion": 0.56}, "vCPU_hours": 3.4, "longest_run": "PBEsol single point (12 atoms, 200 k-points): 67 s on 16 vCPUs (Intel Xeon)"}], "meta-GGAs": [{"method": "r²SCAN, quasi-harmonic to first order, at 300 K", "program": "The DFT code; the learned potential PET-OMAD; the learned potential PET-MAD; the learned potential PET-OMat", "structure_from": "r²SCAN", "calculation": "quasi-harmonic phonons", "notes": ["Learned potentials only chose its wavevectors and screened its stability."], "values": {"linear thermal expansion": 6.43}, "minus_measured": {"linear thermal expansion": 0.72}, "vCPU_hours": 5.3, "longest_run": "r²SCAN single point (12 atoms, 200 k-points): 81 s on 16 vCPUs (Intel Xeon)"}]}}